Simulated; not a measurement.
{"formula": "RbI", "space_group": "Fm-3m", "property": "formation and cohesive energy", "units": {"formation energy": "eV per atom", "cohesive energy": "eV per atom"}, "notes": ["A measured enthalpy of formation is usually for about 298 K, and from the elements in their standard states. It includes zero-point motion and the heat that the compound and its elements take up from 0 K, which a calculated formation energy leaves out.", "The measured volume is a single paper's, mostly at room temperature, and other papers' can differ from it by 1 or 2%.", "The starting structure is a measured one from the Crystallography Open Database, with 2 atoms in the primitive cell.", "A method without structure_from relaxed the crystal itself. Its time sums all of its runs on this crystal, with any search of magnetic orders. A method with structure_from starts from that ground state, whose runs its time leaves out, and so does one with relaxed_again_from, which then relaxes the crystal by its own method. Runs on elements and free atoms, which many crystals share, are mostly left out too. Machines differ, so like runs' times can differ severalfold. K-points are counted before symmetry."], "measured": [{"quantity": "enthalpy of formation", "value": -1.713, "conditions": "at 298 K, taken here to be of the form with space group Fm-3m", "source": "quoted by Brewer, UCRL-9952, 1961"}, {"quantity": "cohesive energy", "value": 2.69, "conditions": "as an enthalpy, which we made from the first enthalpy of formation above and the elements' measured enthalpies of atomisation at 298 K", "source": "for the elements, Cox et al., CODATA Key Values for Thermodynamics, 1989", "remark": "Vibrations, and the free atoms' spin–orbit coupling, usually put such a value below the cohesive energy that is calculated without them, most of all with light or with heavy elements."}], "calculated": {"learned potentials": [{"method": "MACE-MPA-0 (a learned potential that was trained on PBE), at its own relaxed structure and not DFT's", "program": "UPET 0.3.1; MACE 0.3.16; ASE 3.30", "values": {"formation energy": -1.515}, "minus_measured": {"formation energy": 0.198}, "vCPU_hours": 0.22, "longest_run": "The learned potentials MACE-MPA-0, PET-MAD, PET-OMat and PET-OMATPES, relaxation in each (16 atoms): 28 s on 4 vCPUs (AMD EPYC)", "time_is_shared_with": ["PET-MAD", "PET-OMATPES", "PET-OMat"]}, {"method": "PET-MAD (a learned potential that was trained on r²SCAN), at its own relaxed structure and not DFT's", "program": "UPET 0.3.1; MACE 0.3.16; ASE 3.30", "values": {"formation energy": -1.743}, "minus_measured": {"formation energy": -0.03}, "vCPU_hours": 0.22, "longest_run": "The learned potentials MACE-MPA-0, PET-MAD, PET-OMat and PET-OMATPES, relaxation in each (16 atoms): 28 s on 4 vCPUs (AMD EPYC)", "time_is_shared_with": ["PET-OMATPES", "PET-OMat", "MACE-MPA-0"]}, {"method": "PET-OMat (a learned potential that was trained on PBE), at its own relaxed structure and not DFT's", "program": "UPET 0.3.1; MACE 0.3.16; ASE 3.30", "values": {"formation energy": -1.514}, "minus_measured": {"formation energy": 0.199}, "vCPU_hours": 0.22, "longest_run": "The learned potentials MACE-MPA-0, PET-MAD, PET-OMat and PET-OMATPES, relaxation in each (16 atoms): 28 s on 4 vCPUs (AMD EPYC)", "time_is_shared_with": ["PET-MAD", "PET-OMATPES", "MACE-MPA-0"]}, {"method": "PET-OMATPES (a learned potential that was trained on r²SCAN), at its own relaxed structure and not DFT's", "program": "UPET 0.3.1; MACE 0.3.16; ASE 3.30", "values": {"formation energy": -1.785}, "minus_measured": {"formation energy": -0.072}, "vCPU_hours": 0.22, "longest_run": "The learned potentials MACE-MPA-0, PET-MAD, PET-OMat and PET-OMATPES, relaxation in each (16 atoms): 28 s on 4 vCPUs (AMD EPYC)", "time_is_shared_with": ["PET-MAD", "PET-OMat", "MACE-MPA-0"]}], "the local density approximation": [{"method": "LDA", "program": "our DFT code", "notes": ["Its PAW files were made for PBE, and in tests two programs' LDA formation energies typically differed by 0.01 eV per atom, and by 0.02 in oxides."], "values": {"formation energy": -1.5}, "minus_measured": {"formation energy": 0.213}, "volume_above_measured_percent": -9.4, "vCPU_hours": 0.039, "longest_run": "Our DFT code, LDA relaxation (2 atoms, 5×5×5 k-mesh, 6 steps): 12 s on 4 vCPUs (Intel Xeon)"}], "GGAs": [{"method": "AM05", "program": "VASP 6.6.1", "values": {"formation energy": -1.477}, "minus_measured": {"formation energy": 0.236}, "volume_above_measured_percent": 4.6}, {"method": "BLYP", "program": "our DFT code", "values": {"formation energy": -1.603}, "minus_measured": {"formation energy": 0.11}, "volume_above_measured_percent": 13.5, "vCPU_hours": 0.041, "longest_run": "Our DFT code, BLYP relaxation (2 atoms, 5×5×5 k-mesh, 8 steps): 20 s on 4 vCPUs (Intel Xeon)"}, {"method": "PBE", "program": "VASP 6.6.1", "values": {"formation energy": -1.514}, "minus_measured": {"formation energy": 0.199}, "volume_above_measured_percent": 6.2}, {"method": "PBE", "program": "our DFT code", "values": {"formation energy": -1.518}, "minus_measured": {"formation energy": 0.195}, "volume_above_measured_percent": 6.1, "vCPU_hours": 0.026, "longest_run": "Our DFT code, PBE relaxation (2 atoms, 7×7×7 k-mesh, 2 steps): 12 s on 4 vCPUs (Intel Xeon)"}, {"method": "PBEsol", "program": "our DFT code", "values": {"formation energy": -1.483}, "minus_measured": {"formation energy": 0.23}, "volume_above_measured_percent": -2.0, "vCPU_hours": 0.022, "longest_run": "Our DFT code, PBEsol relaxation (2 atoms, 5×5×5 k-mesh, 5 steps): 8 s on 4 vCPUs (Intel Xeon)"}, {"method": "PBEsol", "program": "VASP 6.6.1", "values": {"formation energy": -1.479}, "minus_measured": {"formation energy": 0.234}, "volume_above_measured_percent": -1.8}, {"method": "revPBE", "program": "our DFT code", "values": {"formation energy": -1.522}, "minus_measured": {"formation energy": 0.191}, "volume_above_measured_percent": 15.9, "vCPU_hours": 0.032, "longest_run": "Our DFT code, revPBE relaxation (2 atoms, 5×5×5 k-mesh, 8 steps): 13 s on 4 vCPUs (Intel Xeon)"}, {"method": "RPBE", "program": "our DFT code", "values": {"formation energy": -1.528}, "minus_measured": {"formation energy": 0.185}, "volume_above_measured_percent": 17.7, "vCPU_hours": 0.04, "longest_run": "Our DFT code, RPBE relaxation (2 atoms, 5×5×5 k-mesh, 8 steps): 18 s on 4 vCPUs (Intel Xeon)"}], "GGAs with dispersion forces": [{"method": "BEEF-vdW", "program": "VASP 6.6.1", "values": {"formation energy": -1.585}, "minus_measured": {"formation energy": 0.128}, "volume_above_measured_percent": 9.3}, {"method": "optB86b-vdW", "program": "VASP 6.6.1", "values": {"formation energy": -1.549}, "minus_measured": {"formation energy": 0.164}, "volume_above_measured_percent": -1.5}, {"method": "optB88-vdW", "program": "VASP 6.6.1", "values": {"formation energy": -1.591}, "minus_measured": {"formation energy": 0.122}, "volume_above_measured_percent": -1.2}, {"method": "PBE+D3", "program": "our DFT code", "values": {"formation energy": -1.526}, "minus_measured": {"formation energy": 0.187}, "volume_above_measured_percent": -0.8, "vCPU_hours": 0.018, "longest_run": "Our DFT code, PBE+D3 relaxation (2 atoms, 7×7×7 k-mesh, 2 steps): 6 s on 4 vCPUs (Intel Xeon)"}, {"method": "rev-vdW-DF2", "program": "VASP 6.6.1", "values": {"formation energy": -1.533}, "minus_measured": {"formation energy": 0.18}, "volume_above_measured_percent": -0.9}, {"method": "revPBE+D3", "program": "our DFT code", "values": {"formation energy": -1.529}, "minus_measured": {"formation energy": 0.184}, "volume_above_measured_percent": 1.7, "vCPU_hours": 0.022, "longest_run": "Our DFT code, revPBE+D3 relaxation (2 atoms, 5×5×5 k-mesh, 4 steps): 7 s on 4 vCPUs (Intel Xeon)"}, {"method": "rVV10", "program": "VASP 6.6.1", "values": {"formation energy": -1.52}, "minus_measured": {"formation energy": 0.193}, "volume_above_measured_percent": -1.4}, {"method": "vdW-DF-cx", "program": "VASP 6.6.1", "values": {"formation energy": -1.53}, "minus_measured": {"formation energy": 0.183}, "volume_above_measured_percent": -0.1}, {"method": "vdW-DF2", "program": "VASP 6.6.1", "values": {"formation energy": -1.624}, "minus_measured": {"formation energy": 0.089}, "volume_above_measured_percent": 5.5}, {"method": "vdW-DF3-opt2", "program": "VASP 6.6.1", "values": {"formation energy": -1.526}, "minus_measured": {"formation energy": 0.187}, "volume_above_measured_percent": -2.6}, {"method": "BEEF-vdW, with its ensemble's spread", "program": "VASP 6.6.1", "relaxed_again_from": "r²SCAN+rVV10", "uncertainty_of_the_calculation": {"formation energy": 0.1}, "values": {"formation energy": -1.585}, "minus_measured": {"formation energy": 0.128}}], "meta-GGAs": [{"method": "LAK", "program": "VASP 6.6.1", "values": {"formation energy": -1.685}, "minus_measured": {"formation energy": 0.028}, "volume_above_measured_percent": 0.3}, {"method": "MS2", "program": "VASP 6.6.1", "values": {"formation energy": -1.578}, "minus_measured": {"formation energy": 0.135}, "volume_above_measured_percent": 1.4}, {"method": "revTPSS", "program": "VASP 6.6.1", "notes": ["In our tests this functional took one or more elements, which it isn't run on, to energies that seem too low by over 0.1 eV per atom. A compound could do the same."], "values": {"formation energy": -1.577}, "minus_measured": {"formation energy": 0.136}, "volume_above_measured_percent": 5.7}, {"method": "r²SCAN", "program": "our DFT code", "values": {"formation energy": -1.728, "cohesive energy": 2.73}, "minus_measured": {"formation energy": -0.015, "cohesive energy": 0.04}, "volume_above_measured_percent": 2.4, "vCPU_hours": 0.038, "longest_run": "Our DFT code, r²SCAN relaxation (2 atoms, 5×5×5 k-mesh, 4 steps): 11 s on 4 vCPUs (Intel Xeon)"}, {"method": "r²SCAN", "program": "VASP 6.6.1", "values": {"formation energy": -1.726, "cohesive energy": 2.72}, "minus_measured": {"formation energy": -0.013, "cohesive energy": 0.03}, "volume_above_measured_percent": 2.5}, {"method": "r²SCAN", "program": "ABINIT 10.8.3", "values": {"formation energy": -1.726}, "minus_measured": {"formation energy": -0.013}, "volume_above_measured_percent": 3.0}, {"method": "r²SCAN+D3", "program": "our DFT code", "values": {"formation energy": -1.735}, "minus_measured": {"formation energy": -0.022}, "volume_above_measured_percent": -0.6, "vCPU_hours": 0.043, "longest_run": "Our DFT code, r²SCAN+D3 relaxation (2 atoms, 5×5×5 k-mesh, 5 steps): 10 s on 4 vCPUs (Intel Xeon)"}, {"method": "r²SCAN+D4", "program": "our DFT code", "values": {"formation energy": -1.712}, "minus_measured": {"formation energy": 0.001}, "volume_above_measured_percent": 0.8, "vCPU_hours": 0.052, "longest_run": "Our DFT code, r²SCAN+D4 relaxation (2 atoms, 5×5×5 k-mesh, 4 steps): 15 s on 4 vCPUs (Intel Xeon)"}, {"method": "r²SCAN+rVV10", "program": "our DFT code", "values": {"formation energy": -1.711, "cohesive energy": 2.85}, "minus_measured": {"formation energy": 0.002, "cohesive energy": 0.16}, "volume_above_measured_percent": -1.6, "vCPU_hours": 0.08, "longest_run": "Our DFT code, r²SCAN+rVV10 relaxation (2 atoms, 5×5×5 k-mesh, 5 steps): 31 s on 4 vCPUs (Intel Xeon)"}, {"method": "r²SCAN+rVV10, corrected for spin–orbit coupling", "program": "our DFT code", "structure_from": "r²SCAN+rVV10", "spin_orbit_shift_from": {"formation energy": "r²SCAN+rVV10+SOC in our DFT code", "cohesive energy": "r²SCAN+rVV10+SOC in our DFT code"}, "values": {"formation energy": -1.697}, "minus_measured": {"formation energy": 0.016}, "vCPU_hours": 0.067, "longest_run": "Our DFT code, r²SCAN+rVV10+SOC single point with band energies (2 atoms, 4×4×4 k-mesh, with a search for the band edges over many further k-points): 37 s on 4 vCPUs (Intel Xeon)"}, {"method": "r²SCAN, corrected for spin–orbit coupling", "program": "our DFT code", "structure_from": "r²SCAN", "spin_orbit_shift_from": {"formation energy": "r²SCAN+SOC in our DFT code", "cohesive energy": "r²SCAN+SOC in our DFT code"}, "values": {"formation energy": -1.714}, "minus_measured": {"formation energy": -0.001}, "vCPU_hours": 0.033, "longest_run": "Our DFT code, r²SCAN+SOC single point with band energies (2 atoms, 4×4×4 k-mesh, with a search for the band edges over many further k-points): 16 s on 4 vCPUs (Intel Xeon)"}], "hybrid functionals": [{"method": "B3LYP", "program": "our DFT code", "values": {"formation energy": -1.733}, "minus_measured": {"formation energy": -0.02}, "volume_above_measured_percent": 9.8, "vCPU_hours": 0.22, "longest_run": "Our DFT code, B3LYP relaxation (2 atoms, 3×3×3 k-mesh, 5 steps): 25 s on 16 vCPUs (Intel Xeon)"}, {"method": "HSE06", "program": "our DFT code", "values": {"formation energy": -1.649}, "minus_measured": {"formation energy": 0.064}, "volume_above_measured_percent": 4.4, "vCPU_hours": 0.25, "longest_run": "Our DFT code, HSE06 relaxation (2 atoms, 3×3×3 k-mesh, 4 steps): 28 s on 16 vCPUs (Intel Xeon)"}, {"method": "HSE06", "program": "VASP 6.6.1", "values": {"formation energy": -1.648}, "minus_measured": {"formation energy": 0.065}, "volume_above_measured_percent": 4.6}, {"method": "HSE06+D3", "program": "our DFT code", "values": {"formation energy": -1.686}, "minus_measured": {"formation energy": 0.027}, "volume_above_measured_percent": -5.3, "vCPU_hours": 0.35, "longest_run": "Our DFT code, HSE06+D3 relaxation (2 atoms, 3×3×3 k-mesh, 4 steps): 39 s on 16 vCPUs (Intel Xeon)"}, {"method": "HSEsol", "program": "our DFT code", "values": {"formation energy": -1.634}, "minus_measured": {"formation energy": 0.079}, "volume_above_measured_percent": -1.6, "vCPU_hours": 0.15, "longest_run": "Our DFT code, HSEsol relaxation (2 atoms, 3×3×3 k-mesh, 4 steps): 20 s on 16 vCPUs (Intel Xeon)"}, {"method": "PBE0", "program": "our DFT code", "values": {"formation energy": -1.668}, "minus_measured": {"formation energy": 0.045}, "volume_above_measured_percent": 4.3, "vCPU_hours": 0.19, "longest_run": "Our DFT code, PBE0 relaxation (2 atoms, 3×3×3 k-mesh, 4 steps): 20 s on 16 vCPUs (Intel Xeon)"}, {"method": "r²SCAN0", "program": "our DFT code", "values": {"formation energy": -1.795}, "minus_measured": {"formation energy": -0.082}, "volume_above_measured_percent": 1.8, "vCPU_hours": 0.22, "longest_run": "Our DFT code, r²SCAN0 relaxation (2 atoms, 3×3×3 k-mesh, 4 steps): 29 s on 16 vCPUs (Intel Xeon)"}, {"method": "r²SCANh", "program": "our DFT code", "values": {"formation energy": -1.758}, "minus_measured": {"formation energy": -0.045}, "volume_above_measured_percent": 2.4, "vCPU_hours": 0.17, "longest_run": "Our DFT code, r²SCANh single point (2 atoms, 4×4×4 k-mesh): 18 s on 16 vCPUs (Intel Xeon)"}, {"method": "HSE06, corrected for spin–orbit coupling", "program": "our DFT code", "structure_from": "HSE06", "spin_orbit_shift_from": {"formation energy": "r²SCAN+SOC in our DFT code"}, "values": {"formation energy": -1.635}, "minus_measured": {"formation energy": 0.078}, "vCPU_hours": 0.17, "longest_run": "Our DFT code, r²SCAN+SOC single point with band energies (2 atoms, 4×4×4 k-mesh, bands at 6 k-points): 30 s on 4 vCPUs (Intel Xeon)"}], "the RPA": [{"method": "RPA", "program": "VASP 6.6.1", "structure_from": "r²SCAN+rVV10", "uncertainty_of_the_calculation": {"formation energy": 0.03}, "notes": ["The RPA's orbitals, r²SCAN's and not PBEsol's, were chosen here partly because they matched measured energies and volumes slightly better, in tests that may have included this crystal."], "values": {"formation energy": -1.76}, "minus_measured": {"formation energy": -0.05}}], "quantum Monte Carlo and coupled clusters": [{"method": "AFQMC", "program": "Our DFT code; VASP 6.6.1", "structure_from": "r²SCAN+rVV10", "uncertainty_of_the_calculation": {"cohesive energy": 0.06}, "notes": ["Our DFT code calculated the energy by auxiliary-field quantum Monte Carlo (AFQMC) for the structure that r²SCAN+rVV10 relaxed, in a supercell of 8 atoms at one k-point, with a basis made from PBEsol's orbitals. VASP carried it to the infinite crystal by the random-phase approximation (RPA) on Hartree–Fock orbitals."], "values": {"cohesive energy": 2.86}, "minus_measured": {"cohesive energy": 0.17}}, {"method": "diffusion Monte Carlo", "program": "QMCPACK 4.4.0; Quantum ESPRESSO 7.5", "structure_from": "r²SCAN+rVV10", "uncertainty_of_the_calculation": {"cohesive energy": 0.07}, "notes": ["Spin–orbit coupling, which is left out, lowers the free atoms by about 0.16 eV per atom, by measured or calculated levels, so the cohesive energy of RbI is too high by up to about that much, here and in a functional alike."], "values": {"cohesive energy": 2.85}, "minus_measured": {"cohesive energy": 0.16}}]}, "without_a_value": [{"methods": ["SCAN in VASP"], "why": "Our set-up doesn't run it."}, {"methods": ["r²SCAN-L in VASP"], "why": "Our set-up doesn't run it."}, {"methods": ["OFR2 in VASP"], "why": "Our set-up doesn't run it."}]}